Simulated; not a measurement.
{"formula": "Tl3TaS4", "space_group": "I-43m", "property": "cell", "units": {"volume": "Å³ per atom", "a": "Å"}, "notes": ["The measured volume is a single paper's, mostly at room temperature, and other papers' can differ from it by 1 or 2%.", "A calculated cell leaves out zero-point and thermal expansion, unless its method names them.", "The starting structure is a measured one from the Crystallography Open Database, with 8 atoms in the primitive cell.", "A method without structure_from relaxed the crystal itself. Its time sums all of its runs on this crystal, with any search of magnetic orders. A method with structure_from starts from that ground state, whose runs its time leaves out, and so does one with relaxed_again_from, which then relaxes the crystal by its own method. Runs on elements and free atoms, which many crystals share, are mostly left out too. Machines differ, so like runs' times can differ severalfold. K-points are counted before symmetry."], "measured": [{"quantity": "volume", "value": 28.2, "conditions": "at an unlisted temperature", "source": "Crevecoeur, Acta Crystallographica 17, 757, 1964; COD 2310548"}, {"quantity": "a", "value": 7.67, "conditions": "at an unlisted temperature", "source": "Crevecoeur, Acta Crystallographica 17, 757, 1964; COD 2310548"}], "calculated": {"the local density approximation": [{"method": "LDA", "program": "our DFT code", "values": {"volume": 26.01, "a": 7.466}, "minus_measured": {"volume": -2.19, "a": -0.204}, "volume_above_measured_percent": -7.8, "vCPU_hours": 0.041, "longest_run": "Our DFT code, LDA single point with band energies (8 atoms, 4×4×4 k-mesh, bands at 25 k-points): 11 s on 4 vCPUs (Intel Xeon)"}], "GGAs": [{"method": "AM05", "program": "VASP 6.6.1", "values": {"volume": 28.48, "a": 7.695}, "minus_measured": {"volume": 0.28, "a": 0.025}, "volume_above_measured_percent": 1.0}, {"method": "BLYP", "program": "our DFT code", "values": {"volume": 33.25, "a": 8.102}, "minus_measured": {"volume": 5.05, "a": 0.432}, "volume_above_measured_percent": 17.9, "vCPU_hours": 0.036, "longest_run": "Our DFT code, BLYP relaxation (8 atoms, 4×4×4 k-mesh, 6 steps): 10 s on 4 vCPUs (AMD EPYC)"}, {"method": "PBE", "program": "VASP 6.6.1", "values": {"volume": 30.16, "a": 7.843}, "minus_measured": {"volume": 1.96, "a": 0.173}, "volume_above_measured_percent": 6.9}, {"method": "PBE", "program": "our DFT code", "values": {"volume": 30.16, "a": 7.843}, "minus_measured": {"volume": 1.96, "a": 0.173}, "volume_above_measured_percent": 6.9, "vCPU_hours": 0.061, "longest_run": "Our DFT code, PBE relaxation (8 atoms, 4×4×4 k-mesh, 5 steps): 14 s on 4 vCPUs (Intel Xeon)"}, {"method": "PBEsol", "program": "our DFT code", "values": {"volume": 27.43, "a": 7.599}, "minus_measured": {"volume": -0.77, "a": -0.071}, "volume_above_measured_percent": -2.7, "vCPU_hours": 0.049, "longest_run": "Our DFT code, PBEsol single point with band energies (8 atoms, 4×4×4 k-mesh, bands at 25 k-points): 11 s on 4 vCPUs (Intel Xeon)"}, {"method": "PBEsol", "program": "VASP 6.6.1", "values": {"volume": 27.44, "a": 7.6}, "minus_measured": {"volume": -0.76, "a": -0.07}, "volume_above_measured_percent": -2.7}, {"method": "revPBE", "program": "our DFT code", "values": {"volume": 32.22, "a": 8.018}, "minus_measured": {"volume": 4.02, "a": 0.348}, "volume_above_measured_percent": 14.3, "vCPU_hours": 0.042, "longest_run": "Our DFT code, revPBE single point with band energies (8 atoms, 32 k-points, bands at 8 k-points): 10 s on 4 vCPUs (Intel Xeon)"}, {"method": "RPBE", "program": "our DFT code", "values": {"volume": 33.04, "a": 8.085}, "minus_measured": {"volume": 4.84, "a": 0.415}, "volume_above_measured_percent": 17.1, "vCPU_hours": 0.063, "longest_run": "Our DFT code, RPBE relaxation (8 atoms, 4×4×4 k-mesh, 6 steps): 17 s on 4 vCPUs (Intel Xeon)"}], "GGAs with dispersion forces": [{"method": "BEEF-vdW", "program": "VASP 6.6.1", "values": {"volume": 31.41, "a": 7.951}, "minus_measured": {"volume": 3.21, "a": 0.281}, "volume_above_measured_percent": 11.4}, {"method": "optB86b-vdW", "program": "VASP 6.6.1", "values": {"volume": 28.22, "a": 7.672}, "minus_measured": {"volume": 0.02, "a": 0.002}, "volume_above_measured_percent": 0.1}, {"method": "optB88-vdW", "program": "VASP 6.6.1", "values": {"volume": 28.91, "a": 7.734}, "minus_measured": {"volume": 0.71, "a": 0.064}, "volume_above_measured_percent": 2.5}, {"method": "PBE+D3", "program": "our DFT code", "values": {"volume": 28.13, "a": 7.664}, "minus_measured": {"volume": -0.07, "a": -0.006}, "volume_above_measured_percent": -0.2, "vCPU_hours": 0.061, "longest_run": "Our DFT code, PBE+D3 relaxation (8 atoms, 4×4×4 k-mesh, 6 steps): 17 s on 4 vCPUs (Intel Xeon)"}, {"method": "rev-vdW-DF2", "program": "VASP 6.6.1", "values": {"volume": 28.47, "a": 7.694}, "minus_measured": {"volume": 0.27, "a": 0.024}, "volume_above_measured_percent": 0.9}, {"method": "revPBE+D3", "program": "our DFT code", "caution": "Some of these results are doubtful; see the notes after them.", "values": {"volume": 27.98, "a": 7.65}, "minus_measured": {"volume": -0.22, "a": -0.02}, "volume_above_measured_percent": -0.8, "vCPU_hours": 0.052, "longest_run": "Our DFT code, revPBE+D3 single point (8 atoms, 4×4×4 k-mesh, spin-polarised): 13 s on 4 vCPUs (Intel Xeon)", "notes_on_the_results": {"notes": ["D3's coefficients change steeply with this crystal's size, which may have given it a false cell, energy, modulus or magnetic order."]}}, {"method": "rVV10", "program": "VASP 6.6.1", "values": {"volume": 29.1, "a": 7.751}, "minus_measured": {"volume": 0.9, "a": 0.081}, "volume_above_measured_percent": 3.2}, {"method": "vdW-DF-cx", "program": "VASP 6.6.1", "values": {"volume": 27.58, "a": 7.613}, "minus_measured": {"volume": -0.62, "a": -0.057}, "volume_above_measured_percent": -2.2}, {"method": "vdW-DF2", "program": "VASP 6.6.1", "values": {"volume": 32.35, "a": 8.029}, "minus_measured": {"volume": 4.15, "a": 0.359}, "volume_above_measured_percent": 14.7}, {"method": "vdW-DF3-opt2", "program": "VASP 6.6.1", "values": {"volume": 28.15, "a": 7.666}, "minus_measured": {"volume": -0.05, "a": -0.004}, "volume_above_measured_percent": -0.2}], "meta-GGAs": [{"method": "LAK", "program": "VASP 6.6.1", "values": {"volume": 31.13, "a": 7.927}, "minus_measured": {"volume": 2.93, "a": 0.257}, "volume_above_measured_percent": 10.4}, {"method": "MS2", "program": "VASP 6.6.1", "values": {"volume": 28.4, "a": 7.688}, "minus_measured": {"volume": 0.2, "a": 0.018}, "volume_above_measured_percent": 0.7}, {"method": "OFR2", "program": "VASP 6.6.1", "values": {"volume": 27.86, "a": 7.639}, "minus_measured": {"volume": -0.34, "a": -0.031}, "volume_above_measured_percent": -1.2}, {"method": "revTPSS", "program": "VASP 6.6.1", "values": {"volume": 28.35, "a": 7.684}, "minus_measured": {"volume": 0.15, "a": 0.014}, "volume_above_measured_percent": 0.5}, {"method": "r²SCAN", "program": "our DFT code", "values": {"volume": 29.06, "a": 7.747}, "minus_measured": {"volume": 0.86, "a": 0.077}, "volume_above_measured_percent": 3.0, "vCPU_hours": 0.051, "longest_run": "Our DFT code, r²SCAN single point (8 atoms, 3×3×3 k-mesh): 11 s on 4 vCPUs (Intel Xeon Platinum 8488C)"}, {"method": "r²SCAN", "program": "VASP 6.6.1", "values": {"volume": 29.05, "a": 7.746}, "minus_measured": {"volume": 0.85, "a": 0.076}, "volume_above_measured_percent": 3.0}, {"method": "r²SCAN", "program": "ABINIT 10.8.3", "values": {"volume": 29.15, "a": 7.755}, "minus_measured": {"volume": 0.95, "a": 0.085}, "volume_above_measured_percent": 3.4}, {"method": "r²SCAN+D3", "program": "our DFT code", "values": {"volume": 28.22, "a": 7.672}, "minus_measured": {"volume": 0.02, "a": 0.002}, "volume_above_measured_percent": 0.1, "vCPU_hours": 0.068, "longest_run": "Our DFT code, r²SCAN+D3 single point (8 atoms, 4×4×4 k-mesh, spin-polarised): 16 s on 4 vCPUs (Intel Xeon)"}, {"method": "r²SCAN+D4", "program": "our DFT code", "values": {"volume": 29.13, "a": 7.754}, "minus_measured": {"volume": 0.93, "a": 0.084}, "volume_above_measured_percent": 3.3, "vCPU_hours": 0.048, "longest_run": "Our DFT code, r²SCAN+D4 relaxation (8 atoms, 6×6×6 k-mesh, 2 steps): 18 s on 4 vCPUs (Intel Xeon)"}, {"method": "r²SCAN+rVV10", "program": "our DFT code", "values": {"volume": 28.01, "a": 7.652}, "minus_measured": {"volume": -0.19, "a": -0.018}, "volume_above_measured_percent": -0.7, "vCPU_hours": 0.086, "longest_run": "Our DFT code, r²SCAN+rVV10 single point with band energies (8 atoms, 4×4×4 k-mesh, bands at 32 k-points): 18 s on 4 vCPUs (Intel Xeon)"}, {"method": "r²SCAN-L", "program": "VASP 6.6.1", "values": {"volume": 29.33, "a": 7.771}, "minus_measured": {"volume": 1.13, "a": 0.101}, "volume_above_measured_percent": 4.0}, {"method": "SCAN", "program": "VASP 6.6.1", "values": {"volume": 28.63, "a": 7.709}, "minus_measured": {"volume": 0.43, "a": 0.039}, "volume_above_measured_percent": 1.5}], "hybrid functionals": [{"method": "B3LYP", "program": "our DFT code", "values": {"volume": 32.21, "a": 8.017}, "minus_measured": {"volume": 4.01, "a": 0.347}, "volume_above_measured_percent": 14.2, "vCPU_hours": 0.23, "longest_run": "Our DFT code, B3LYP relaxation (8 atoms, 3×3×3 k-mesh, 5 steps): 23 s on 16 vCPUs (AMD EPYC)"}, {"method": "HSE06", "program": "our DFT code", "values": {"volume": 29.72, "a": 7.805}, "minus_measured": {"volume": 1.52, "a": 0.135}, "volume_above_measured_percent": 5.4, "vCPU_hours": 0.24, "longest_run": "Our DFT code, HSE06 relaxation (8 atoms, 3×3×3 k-mesh, 5 steps): 18 s on 16 vCPUs (AMD EPYC)"}, {"method": "HSE06", "program": "VASP 6.6.1", "values": {"volume": 29.71, "a": 7.804}, "minus_measured": {"volume": 1.51, "a": 0.134}, "volume_above_measured_percent": 5.3}, {"method": "HSE06+D3", "program": "our DFT code", "values": {"volume": 27.15, "a": 7.573}, "minus_measured": {"volume": -1.05, "a": -0.097}, "volume_above_measured_percent": -3.7, "vCPU_hours": 0.23, "longest_run": "Our DFT code, HSE06+D3 relaxation (8 atoms, 3×3×3 k-mesh, 4 steps): 18 s on 16 vCPUs (Intel Xeon)"}, {"method": "HSEsol", "program": "our DFT code", "values": {"volume": 27.77, "a": 7.63}, "minus_measured": {"volume": -0.43, "a": -0.04}, "volume_above_measured_percent": -1.5, "vCPU_hours": 0.48, "longest_run": "Our DFT code, HSEsol relaxation (8 atoms, 3×3×3 k-mesh, 5 steps): 56 s on 16 vCPUs (AMD EPYC)"}, {"method": "PBE0", "program": "our DFT code", "values": {"volume": 29.63, "a": 7.797}, "minus_measured": {"volume": 1.43, "a": 0.127}, "volume_above_measured_percent": 5.1, "vCPU_hours": 0.24, "longest_run": "Our DFT code, PBE0 relaxation (8 atoms, 3×3×3 k-mesh, 5 steps): 26 s on 16 vCPUs (Intel Xeon)"}, {"method": "r²SCAN0", "program": "our DFT code", "values": {"volume": 29.1, "a": 7.751}, "minus_measured": {"volume": 0.9, "a": 0.081}, "volume_above_measured_percent": 3.2, "vCPU_hours": 0.2, "longest_run": "Our DFT code, r²SCAN0 relaxation (8 atoms, 3×3×3 k-mesh, 4 steps): 18 s on 16 vCPUs (AMD EPYC)"}, {"method": "r²SCANh", "program": "our DFT code", "values": {"volume": 29.08, "a": 7.749}, "minus_measured": {"volume": 0.88, "a": 0.079}, "volume_above_measured_percent": 3.1, "vCPU_hours": 0.22, "longest_run": "Our DFT code, r²SCANh single point (8 atoms, 4×4×4 k-mesh): 18 s on 16 vCPUs (AMD EPYC)"}]}}